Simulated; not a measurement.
{"formula": "MnB2", "space_group": "P6/mmm", "property": "stiffness", "units": {"bulk modulus": "GPa"}, "notes": ["Crystals usually soften as they warm, so a modulus that is measured at room temperature tends to lie below the true one at 0 K.", "The starting structure is a measured one from the Crystallography Open Database, with 3 atoms in the primitive cell.", "Each ground state has the lowest of a few collinear magnetic orders, which needn't be the real crystal's.", "A method without structure_from relaxed the crystal itself. Its time sums all of its runs on this crystal, with any search of magnetic orders. A method with structure_from starts from that ground state, whose runs its time leaves out, and so does one with relaxed_again_from, which then relaxes the crystal by its own method. Runs on elements and free atoms, which many crystals share, are mostly left out too. Machines differ, so like runs' times can differ severalfold. K-points are counted before symmetry."], "notes_on_several_methods": [{"methods": ["B3LYP, Hill's mean", "B3LYP, Reuss's bound, as under hydrostatic pressure", "PBE0, Hill's mean", "PBE0, Reuss's bound, as under hydrostatic pressure", "r²SCAN0, Hill's mean", "r²SCAN0, Reuss's bound, as under hydrostatic pressure", "r²SCANh, Hill's mean", "r²SCANh, Reuss's bound, as under hydrostatic pressure"], "note": "With unscreened exchange a metal's shear constants may be further off."}, {"methods": ["B3LYP, Hill's mean", "B3LYP, Reuss's bound, as under hydrostatic pressure", "HSEsol, Hill's mean", "HSEsol, Reuss's bound, as under hydrostatic pressure", "PBE0, Hill's mean", "PBE0, Reuss's bound, as under hydrostatic pressure", "r²SCAN0, Hill's mean", "r²SCAN0, Reuss's bound, as under hydrostatic pressure", "r²SCANh, Hill's mean", "r²SCANh, Reuss's bound, as under hydrostatic pressure"], "note": "Those differ slightly, which adds to the error of any difference between the runs, and can by itself fail a check."}], "caution": "Some of these results are doubtful; see the notes after them.", "measured": [{"quantity": "bulk modulus", "value": 169.9, "conditions": "with its pressure derivative fixed at 4, by x-ray diffraction under pressure", "source": "Meng et al., Chinese Physics B, 2014"}], "calculated": {"hybrid functionals": [{"method": "B3LYP, Hill's mean", "program": "dft", "structure_from": "B3LYP", "calculation": "small strains in a hybrid", "magnetic_order_of_its_ground_state": "antiferromagnetic", "values": {"bulk modulus": 164}, "minus_measured": {"bulk modulus": -6}, "vCPU_hours": 2.9, "longest_run": "B3LYP relaxation in a fixed cell for the elastic constants (6 atoms, 256 k-points, spin-polarised, 4 steps): 2.6 min on 16 vCPUs (Intel Xeon)", "time_is_shared_with": ["B3LYP, Reuss's bound, as under hydrostatic pressure"], "notes_on_the_results": {"notes": ["The DFT code strained the relaxed crystal in B3LYP. Its largest moment is 3.44 μB. Its stresses are corrected for a coarse k-mesh by runs of r²SCAN.", "With 405 k-points on the coarse mesh in place of 256, the bulk and shear moduli are 161 and 138 GPa, and single strains' stiffnesses move by up to 8%."]}}, {"method": "B3LYP, Reuss's bound, as under hydrostatic pressure", "program": "dft", "structure_from": "B3LYP", "calculation": "small strains in a hybrid", "magnetic_order_of_its_ground_state": "antiferromagnetic", "values": {"bulk modulus": 155}, "minus_measured": {"bulk modulus": -15}, "vCPU_hours": 2.9, "longest_run": "B3LYP relaxation in a fixed cell for the elastic constants (6 atoms, 256 k-points, spin-polarised, 4 steps): 2.6 min on 16 vCPUs (Intel Xeon)", "time_is_shared_with": ["B3LYP, Hill's mean"], "notes_on_the_results": {"notes": ["The DFT code strained the relaxed crystal in B3LYP. Its largest moment is 3.44 μB. Its stresses are corrected for a coarse k-mesh by runs of r²SCAN.", "With 405 k-points on the coarse mesh in place of 256, the bulk and shear moduli are 161 and 138 GPa, and single strains' stiffnesses move by up to 8%."]}}, {"method": "HSE06+D3, Hill's mean", "program": "dft", "structure_from": "HSE06+D3", "calculation": "small strains in HSE06", "magnetic_order_of_its_ground_state": "antiferromagnetic", "values": {"bulk modulus": 187}, "minus_measured": {"bulk modulus": 17}, "vCPU_hours": 4.7, "longest_run": "HSE06+D3 relaxation in a fixed cell for the elastic constants (6 atoms, 256 k-points, spin-polarised, 3 steps): 4.5 min on 16 vCPUs (Intel Xeon)", "time_is_shared_with": ["HSE06+D3, Reuss's bound, as under hydrostatic pressure"], "notes_on_the_results": {"notes": ["The DFT code strained the relaxed crystal in HSE06+D3. Its largest moment is 3.42 μB. Its stresses are corrected for a coarse k-mesh by runs of r²SCAN+rVV10.", "With 405 k-points on the coarse mesh in place of 256, the bulk and shear moduli are 182 and 173 GPa, and single strains' stiffnesses move by up to 7%."]}}, {"method": "HSE06+D3, Reuss's bound, as under hydrostatic pressure", "program": "dft", "structure_from": "HSE06+D3", "calculation": "small strains in HSE06", "magnetic_order_of_its_ground_state": "antiferromagnetic", "values": {"bulk modulus": 177}, "minus_measured": {"bulk modulus": 7}, "vCPU_hours": 4.7, "longest_run": "HSE06+D3 relaxation in a fixed cell for the elastic constants (6 atoms, 256 k-points, spin-polarised, 3 steps): 4.5 min on 16 vCPUs (Intel Xeon)", "time_is_shared_with": ["HSE06+D3, Hill's mean"], "notes_on_the_results": {"notes": ["The DFT code strained the relaxed crystal in HSE06+D3. Its largest moment is 3.42 μB. Its stresses are corrected for a coarse k-mesh by runs of r²SCAN+rVV10.", "With 405 k-points on the coarse mesh in place of 256, the bulk and shear moduli are 182 and 173 GPa, and single strains' stiffnesses move by up to 7%."]}}, {"method": "HSE06, Hill's mean", "program": "dft", "structure_from": "HSE06", "calculation": "small strains in HSE06", "magnetic_order_of_its_ground_state": "antiferromagnetic", "values": {"bulk modulus": 173}, "minus_measured": {"bulk modulus": 3}, "vCPU_hours": 4.1, "longest_run": "HSE06 relaxation in a fixed cell for the elastic constants (6 atoms, 256 k-points, spin-polarised, 3 steps): 3.3 min on 16 vCPUs (AMD EPYC)", "time_is_shared_with": ["HSE06, Reuss's bound, as under hydrostatic pressure"], "notes_on_the_results": {"notes": ["The DFT code strained the relaxed crystal in HSE06. Its largest moment is 3.53 μB. Its stresses are corrected for a coarse k-mesh by runs of r²SCAN.", "With 405 k-points on the coarse mesh in place of 256, the bulk and shear moduli are 167 and 154 GPa, and single strains' stiffnesses move by up to 11%."]}}, {"method": "HSE06, Reuss's bound, as under hydrostatic pressure", "program": "dft", "structure_from": "HSE06", "calculation": "small strains in HSE06", "magnetic_order_of_its_ground_state": "antiferromagnetic", "values": {"bulk modulus": 164}, "minus_measured": {"bulk modulus": -6}, "vCPU_hours": 4.1, "longest_run": "HSE06 relaxation in a fixed cell for the elastic constants (6 atoms, 256 k-points, spin-polarised, 3 steps): 3.3 min on 16 vCPUs (AMD EPYC)", "time_is_shared_with": ["HSE06, Hill's mean"], "notes_on_the_results": {"notes": ["The DFT code strained the relaxed crystal in HSE06. Its largest moment is 3.53 μB. Its stresses are corrected for a coarse k-mesh by runs of r²SCAN.", "With 405 k-points on the coarse mesh in place of 256, the bulk and shear moduli are 167 and 154 GPa, and single strains' stiffnesses move by up to 11%."]}}, {"method": "HSEsol, Hill's mean", "program": "dft", "structure_from": "HSEsol", "calculation": "small strains in a hybrid", "magnetic_order_of_its_ground_state": "antiferromagnetic", "values": {"bulk modulus": 186}, "minus_measured": {"bulk modulus": 16}, "vCPU_hours": 4.7, "longest_run": "HSEsol relaxation in a fixed cell for the elastic constants (6 atoms, 256 k-points, spin-polarised, 3 steps): 4.2 min on 16 vCPUs (AMD EPYC)", "time_is_shared_with": ["HSEsol, Reuss's bound, as under hydrostatic pressure"], "notes_on_the_results": {"notes": ["The DFT code strained the relaxed crystal in HSEsol. Its largest moment is 3.40 μB. Its stresses are corrected for a coarse k-mesh by runs of r²SCAN.", "With 405 k-points on the coarse mesh in place of 256, the bulk and shear moduli are 182 and 168 GPa, and single strains' stiffnesses move by up to 6%."]}}, {"method": "HSEsol, Reuss's bound, as under hydrostatic pressure", "program": "dft", "structure_from": "HSEsol", "calculation": "small strains in a hybrid", "magnetic_order_of_its_ground_state": "antiferromagnetic", "values": {"bulk modulus": 177}, "minus_measured": {"bulk modulus": 7}, "vCPU_hours": 4.7, "longest_run": "HSEsol relaxation in a fixed cell for the elastic constants (6 atoms, 256 k-points, spin-polarised, 3 steps): 4.2 min on 16 vCPUs (AMD EPYC)", "time_is_shared_with": ["HSEsol, Hill's mean"], "notes_on_the_results": {"notes": ["The DFT code strained the relaxed crystal in HSEsol. Its largest moment is 3.40 μB. Its stresses are corrected for a coarse k-mesh by runs of r²SCAN.", "With 405 k-points on the coarse mesh in place of 256, the bulk and shear moduli are 182 and 168 GPa, and single strains' stiffnesses move by up to 6%."]}}, {"method": "PBE0, Hill's mean", "program": "dft", "structure_from": "PBE0", "calculation": "small strains in a hybrid", "magnetic_order_of_its_ground_state": "antiferromagnetic", "notes": ["The DFT code strained the relaxed crystal in PBE0. Its largest moment is 3.52 μB. Its stresses are corrected for a coarse k-mesh by runs of r²SCAN."], "values": {"bulk modulus": 174}, "minus_measured": {"bulk modulus": 4}, "vCPU_hours": 2.8, "longest_run": "PBE0 relaxation in a fixed cell for the elastic constants (6 atoms, 256 k-points, spin-polarised, 3 steps): 2.3 min on 16 vCPUs (Intel Xeon)", "time_is_shared_with": ["PBE0, Reuss's bound, as under hydrostatic pressure"], "notes_on_the_results": {"notes": ["With 405 k-points on the coarse mesh in place of 256, the bulk and shear moduli are 169 and 156 GPa, and single strains' stiffnesses move by up to 14%."]}}, {"method": "PBE0, Reuss's bound, as under hydrostatic pressure", "program": "dft", "structure_from": "PBE0", "calculation": "small strains in a hybrid", "magnetic_order_of_its_ground_state": "antiferromagnetic", "notes": ["The DFT code strained the relaxed crystal in PBE0. Its largest moment is 3.52 μB. Its stresses are corrected for a coarse k-mesh by runs of r²SCAN."], "values": {"bulk modulus": 165}, "minus_measured": {"bulk modulus": -5}, "vCPU_hours": 2.8, "longest_run": "PBE0 relaxation in a fixed cell for the elastic constants (6 atoms, 256 k-points, spin-polarised, 3 steps): 2.3 min on 16 vCPUs (Intel Xeon)", "time_is_shared_with": ["PBE0, Hill's mean"], "notes_on_the_results": {"notes": ["With 405 k-points on the coarse mesh in place of 256, the bulk and shear moduli are 169 and 156 GPa, and single strains' stiffnesses move by up to 14%."]}}, {"method": "r²SCAN0, Hill's mean", "program": "dft", "structure_from": "r²SCAN0", "calculation": "small strains in a hybrid", "magnetic_order_of_its_ground_state": "antiferromagnetic", "values": {"bulk modulus": 168}, "minus_measured": {"bulk modulus": -2}, "vCPU_hours": 2.2, "longest_run": "r²SCAN relaxation in a fixed cell for the elastic constants (6 atoms, 5,324 k-points, spin-polarised, 3 steps): 2.1 min on 16 vCPUs (AMD EPYC)", "time_is_shared_with": ["r²SCAN0, Reuss's bound, as under hydrostatic pressure"], "notes_on_the_results": {"notes": ["The DFT code strained the relaxed crystal in r²SCAN0. Its largest moment is 3.75 μB. Its stresses are corrected for a coarse k-mesh by runs of r²SCAN.", "With 405 k-points on the coarse mesh in place of 256, the bulk and shear moduli are 165 and 148 GPa, and single strains' stiffnesses move by up to 10%."]}}, {"method": "r²SCAN0, Reuss's bound, as under hydrostatic pressure", "program": "dft", "structure_from": "r²SCAN0", "calculation": "small strains in a hybrid", "magnetic_order_of_its_ground_state": "antiferromagnetic", "values": {"bulk modulus": 159}, "minus_measured": {"bulk modulus": -11}, "vCPU_hours": 2.2, "longest_run": "r²SCAN relaxation in a fixed cell for the elastic constants (6 atoms, 5,324 k-points, spin-polarised, 3 steps): 2.1 min on 16 vCPUs (AMD EPYC)", "time_is_shared_with": ["r²SCAN0, Hill's mean"], "notes_on_the_results": {"notes": ["The DFT code strained the relaxed crystal in r²SCAN0. Its largest moment is 3.75 μB. Its stresses are corrected for a coarse k-mesh by runs of r²SCAN.", "With 405 k-points on the coarse mesh in place of 256, the bulk and shear moduli are 165 and 148 GPa, and single strains' stiffnesses move by up to 10%."]}}, {"method": "r²SCANh, Hill's mean", "program": "dft", "structure_from": "r²SCANh", "calculation": "small strains in a hybrid", "magnetic_order_of_its_ground_state": "antiferromagnetic", "values": {"bulk modulus": 183}, "minus_measured": {"bulk modulus": 13}, "vCPU_hours": 3.9, "longest_run": "r²SCANh relaxation in a fixed cell for the elastic constants (6 atoms, 256 k-points, spin-polarised, 3 steps): 4.3 min on 16 vCPUs (Intel Xeon)", "time_is_shared_with": ["r²SCANh, Reuss's bound, as under hydrostatic pressure"], "notes_on_the_results": {"notes": ["The DFT code strained the relaxed crystal in r²SCANh. Its largest moment is 3.36 μB. Its stresses are corrected for a coarse k-mesh by runs of r²SCAN.", "With 405 k-points on the coarse mesh in place of 256, the bulk and shear moduli are 178 and 161 GPa, and single strains' stiffnesses move by up to 6%."]}}, {"method": "r²SCANh, Reuss's bound, as under hydrostatic pressure", "program": "dft", "structure_from": "r²SCANh", "calculation": "small strains in a hybrid", "magnetic_order_of_its_ground_state": "antiferromagnetic", "values": {"bulk modulus": 174}, "minus_measured": {"bulk modulus": 4}, "vCPU_hours": 3.9, "longest_run": "r²SCANh relaxation in a fixed cell for the elastic constants (6 atoms, 256 k-points, spin-polarised, 3 steps): 4.3 min on 16 vCPUs (Intel Xeon)", "time_is_shared_with": ["r²SCANh, Hill's mean"], "notes_on_the_results": {"notes": ["The DFT code strained the relaxed crystal in r²SCANh. Its largest moment is 3.36 μB. Its stresses are corrected for a coarse k-mesh by runs of r²SCAN.", "With 405 k-points on the coarse mesh in place of 256, the bulk and shear moduli are 178 and 161 GPa, and single strains' stiffnesses move by up to 6%."]}}]}, "notes_on_the_results": {"notes_on_several_methods": [{"methods": "all", "note": "r²SCAN has next to no gap there, so that correction is rough."}]}}